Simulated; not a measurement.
{"formula": "CaMgSi2O6", "space_group": "C2/c", "property": "permittivity and refractive index", "units": {}, "notes": ["A static permittivity can change greatly with temperature where a phonon is soft.", "The starting structure is a measured one from the Crystallography Open Database, with 20 atoms in the primitive cell.", "A method without structure_from relaxed the crystal itself. Its time sums all of its runs on this crystal, with any search of magnetic orders. A method with structure_from starts from that ground state, whose runs its time leaves out, and so does one with relaxed_again_from, which then relaxes the crystal by its own method. Runs on elements and free atoms, which many crystals share, are mostly left out too. Machines differ, so like runs' times can differ severalfold. K-points are counted before symmetry."], "notes_on_several_methods": [{"methods": ["B3LYP", "HSE06", "HSE06+D3", "HSEsol", "PBE0", "r²SCAN0", "r²SCANh"], "note": "The force constants come from a coarser k-mesh than usual, and are corrected by the change that r²SCAN shows between the two."}], "measured": [{"quantity": "static permittivity along b", "value": 7.31, "conditions": "along b, by capacitance measurement, on a single crystal", "source": "Shannon et al., Physics and Chemistry of Minerals, 1992", "remark": "In this crystal's measurements, a, b and c should be those of about 9.74, 8.92 and 5.25 Å. They haven't been renamed to suit the calculated cell, which may name its axes otherwise, as may the papers."}], "calculated": {"the local density approximation": [{"method": "LDA", "program": "our DFT code", "structure_from": "LDA", "calculation": "the dielectric response", "values": {"static permittivity": 8.31}, "details": {"static permittivity": "a mean over directions, with 9.29 along a, 7.56 across it in the plane of a and b, and 8.08 normal to that of the calculated C2/c cell"}, "vCPU_hours": 0.74, "longest_run": "Our DFT code, LDA DFPT Γ-point phonons, permittivity and Born charges with their ground state (20 atoms, 45 k-points, 96-point k-mesh for the field's response in a reduced basis): 2.8 min on 16 vCPUs (Intel Xeon)"}], "GGAs": [{"method": "BLYP", "program": "our DFT code", "structure_from": "BLYP", "calculation": "the dielectric response", "values": {"static permittivity": 8.87}, "details": {"static permittivity": "a mean over directions, with 9.85 along a, 8.4 across it in the plane of a and b, and 8.36 normal to that of the calculated C2/c cell"}, "vCPU_hours": 1.3, "longest_run": "Our DFT code, BLYP DFPT Γ-point phonons, permittivity and Born charges with their ground state (20 atoms, 40 k-points, 96-point k-mesh for the field's response in a reduced basis): 5.0 min on 16 vCPUs (Intel Xeon)"}, {"method": "PBE", "program": "our DFT code", "structure_from": "PBE", "calculation": "the dielectric response", "values": {"static permittivity": 8.84}, "details": {"static permittivity": "a mean over directions, with 9.94 along a, 8.2 across it in the plane of a and b, and 8.37 normal to that of the calculated C2/c cell"}, "vCPU_hours": 0.59, "longest_run": "Our DFT code, PBE DFPT Γ-point phonons, permittivity and Born charges with their ground state (20 atoms, 45 k-points, 96-point k-mesh for the field's response in a reduced basis): 2.2 min on 16 vCPUs (Intel Xeon)"}, {"method": "PBEsol", "program": "our DFT code", "structure_from": "PBEsol", "calculation": "the dielectric response", "values": {"static permittivity": 8.6}, "details": {"static permittivity": "a mean over directions, with 9.69 along a, 7.86 across it in the plane of a and b, and 8.25 normal to that of the calculated C2/c cell"}, "vCPU_hours": 0.29, "longest_run": "Our DFT code, PBEsol DFPT Γ-point phonons, permittivity and Born charges with their ground state (20 atoms, 45 k-points, 96-point k-mesh for the field's response in a reduced basis): 66 s on 16 vCPUs (AMD EPYC)"}, {"method": "revPBE", "program": "our DFT code", "structure_from": "revPBE", "calculation": "the dielectric response", "values": {"static permittivity": 9.07}, "details": {"static permittivity": "a mean over directions, with 10.2 along a, 8.53 across it in the plane of a and b, and 8.46 normal to that of the calculated C2/c cell"}, "vCPU_hours": 0.34, "longest_run": "Our DFT code, revPBE DFPT Γ-point phonons, permittivity and Born charges with their ground state (20 atoms, 40 k-points, 96-point k-mesh for the field's response in a reduced basis): 76 s on 16 vCPUs (AMD EPYC)"}, {"method": "RPBE", "program": "our DFT code", "structure_from": "RPBE", "calculation": "the dielectric response", "values": {"static permittivity": 9.15}, "details": {"static permittivity": "a mean over directions, with 10.3 along a, 8.66 across it in the plane of a and b, and 8.48 normal to that of the calculated C2/c cell"}, "vCPU_hours": 0.51, "longest_run": "Our DFT code, RPBE DFPT Γ-point phonons, permittivity and Born charges with their ground state (20 atoms, 40 k-points, 96-point k-mesh for the field's response in a reduced basis): 1.9 min on 16 vCPUs (AMD EPYC)"}], "GGAs with dispersion forces": [{"method": "PBE+D3", "program": "our DFT code", "structure_from": "PBE+D3", "calculation": "the dielectric response", "values": {"static permittivity": 8.49}, "details": {"static permittivity": "a mean over directions, with 9.49 along a, 7.77 across it in the plane of a and b, and 8.22 normal to that of the calculated C2/c cell"}, "vCPU_hours": 0.6, "longest_run": "Our DFT code, PBE+D3 DFPT Γ-point phonons, permittivity and Born charges with their ground state (20 atoms, 45 k-points, 96-point k-mesh for the field's response in a reduced basis): 2.2 min on 16 vCPUs (AMD EPYC)"}, {"method": "revPBE+D3", "program": "our DFT code", "structure_from": "revPBE+D3", "calculation": "the dielectric response", "values": {"static permittivity": 8.4}, "details": {"static permittivity": "a mean over directions, with 9.36 along a, 7.65 across it in the plane of a and b, and 8.19 normal to that of the calculated C2/c cell"}, "vCPU_hours": 0.37, "longest_run": "Our DFT code, revPBE+D3 DFPT Γ-point phonons, permittivity and Born charges with their ground state (20 atoms, 45 k-points): 83 s on 16 vCPUs (AMD EPYC)"}], "meta-GGAs": [{"method": "r²SCAN", "program": "our DFT code", "structure_from": "r²SCAN", "calculation": "the dielectric response", "values": {"static permittivity": 8.06}, "details": {"static permittivity": "a mean over directions, with 9.16 along a, 7.3 across it in the plane of a and b, and 7.71 normal to that of the calculated C2/c cell"}, "vCPU_hours": 0.63, "longest_run": "Our DFT code, r²SCAN DFPT Γ-point phonons, permittivity and Born charges with their ground state (20 atoms, 45 k-points): 2.4 min on 16 vCPUs (AMD EPYC)"}, {"method": "r²SCAN", "program": "VASP 6.6.1", "structure_from": "r²SCAN", "calculation": "the dielectric response", "notes": ["VASP calculated the response to a field from finite fields, and the vibrations at Γ from displacements in r²SCAN, for the crystal as our DFT code relaxed it."], "values": {"static permittivity": 8.02}, "details": {"static permittivity": "a mean over directions, with 9.11 along a, 7.27 across it in the plane of a and b, and 7.68 normal to that of the calculated C2/c cell"}}, {"method": "r²SCAN+D3", "program": "our DFT code", "structure_from": "r²SCAN+D3", "calculation": "the dielectric response", "values": {"static permittivity": 7.93}, "details": {"static permittivity": "a mean over directions, with 9 along a, 7.15 across it in the plane of a and b, and 7.64 normal to that of the calculated C2/c cell"}, "vCPU_hours": 0.65, "longest_run": "Our DFT code, r²SCAN+D3 DFPT Γ-point phonons, permittivity and Born charges with their ground state (20 atoms, 45 k-points): 2.4 min on 16 vCPUs (AMD EPYC)"}, {"method": "r²SCAN+D4", "program": "our DFT code", "structure_from": "r²SCAN+D4", "calculation": "the dielectric response", "values": {"static permittivity": 7.97}, "details": {"static permittivity": "a mean over directions, with 9.05 along a, 7.19 across it in the plane of a and b, and 7.66 normal to that of the calculated C2/c cell"}, "vCPU_hours": 1.1, "longest_run": "Our DFT code, r²SCAN+D4 finite-difference Γ-point phonons with their ground state (20 atoms, 45 k-points): 3.2 min on 16 vCPUs (AMD EPYC)"}, {"method": "r²SCAN+rVV10", "program": "our DFT code", "structure_from": "r²SCAN+rVV10", "calculation": "the dielectric response", "values": {"static permittivity": 7.95}, "details": {"static permittivity": "a mean over directions, with 9.02 along a, 7.16 across it in the plane of a and b, and 7.67 normal to that of the calculated C2/c cell"}, "vCPU_hours": 5.0, "longest_run": "Our DFT code, r²SCAN+rVV10 finite-difference Γ-point phonons with their ground state (20 atoms, 45 k-points): 18 min on 16 vCPUs (AMD EPYC)"}], "hybrid functionals": [{"method": "B3LYP", "program": "our DFT code", "structure_from": "B3LYP", "calculation": "the dielectric response", "values": {"static permittivity": 8.24}, "details": {"static permittivity": "a mean over directions, with 9.22 along a, 7.74 across it in the plane of a and b, and 7.77 normal to that of the calculated C2/c cell"}, "vCPU_hours": 5.0, "longest_run": "Our DFT code, B3LYP DFPT Γ-point phonons with their ground state (20 atoms, 18 k-points): 13 min on 16 vCPUs (AMD EPYC)"}, {"method": "HSE06", "program": "our DFT code", "structure_from": "HSE06", "calculation": "the dielectric response", "values": {"static permittivity": 8.14}, "details": {"static permittivity": "a mean over directions, with 9.24 along a, 7.49 across it in the plane of a and b, and 7.69 normal to that of the calculated C2/c cell"}, "vCPU_hours": 6.7, "longest_run": "Our DFT code, HSE06 DFPT Γ-point phonons with their ground state (20 atoms, 18 k-points): 19 min on 16 vCPUs (Intel Xeon)"}, {"method": "HSE06+D3", "program": "our DFT code", "structure_from": "HSE06+D3", "calculation": "the dielectric response", "values": {"static permittivity": 7.82}, "details": {"static permittivity": "a mean over directions, with 8.83 along a, 7.08 across it in the plane of a and b, and 7.54 normal to that of the calculated C2/c cell"}, "vCPU_hours": 10, "longest_run": "Our DFT code, HSE06+D3 DFPT Γ-point phonons with their ground state (20 atoms, 18 k-points): 31 min on 16 vCPUs (AMD EPYC)"}, {"method": "HSEsol", "program": "our DFT code", "structure_from": "HSEsol", "calculation": "the dielectric response", "values": {"static permittivity": 7.97}, "details": {"static permittivity": "a mean over directions, with 9.03 along a, 7.26 across it in the plane of a and b, and 7.61 normal to that of the calculated C2/c cell"}, "vCPU_hours": 6.0, "longest_run": "Our DFT code, HSEsol DFPT Γ-point phonons with their ground state (20 atoms, 18 k-points): 14 min on 16 vCPUs (AMD EPYC)"}, {"method": "PBE0", "program": "our DFT code", "structure_from": "PBE0", "calculation": "the dielectric response", "values": {"static permittivity": 8.11}, "details": {"static permittivity": "a mean over directions, with 9.22 along a, 7.47 across it in the plane of a and b, and 7.66 normal to that of the calculated C2/c cell"}, "vCPU_hours": 5.7, "longest_run": "Our DFT code, PBE0 DFPT Γ-point phonons with their ground state (20 atoms, 18 k-points): 16 min on 16 vCPUs (AMD EPYC)"}, {"method": "r²SCAN0", "program": "our DFT code", "structure_from": "r²SCAN0", "calculation": "the dielectric response", "values": {"static permittivity": 7.7}, "details": {"static permittivity": "a mean over directions, with 8.8 along a, 6.96 across it in the plane of a and b, and 7.33 normal to that of the calculated C2/c cell"}, "vCPU_hours": 5.8, "longest_run": "Our DFT code, r²SCAN0 DFPT Γ-point phonons with their ground state (20 atoms, 18 k-points): 13 min on 16 vCPUs (AMD EPYC)"}, {"method": "r²SCANh", "program": "our DFT code", "structure_from": "r²SCANh", "calculation": "the dielectric response", "values": {"static permittivity": 7.89}, "details": {"static permittivity": "a mean over directions, with 8.98 along a, 7.14 across it in the plane of a and b, and 7.54 normal to that of the calculated C2/c cell"}, "vCPU_hours": 5.9, "longest_run": "Our DFT code, r²SCANh DFPT Γ-point phonons with their ground state (20 atoms, 18 k-points): 12 min on 16 vCPUs (AMD EPYC)"}]}}